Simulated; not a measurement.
{"formula": "Tl2CeP2S7", "space_group": "P2_1/c", "property": "cell", "units": {"volume": "Å³ per atom", "a": "Å", "b": "Å", "c": "Å", "β": "degrees"}, "notes": ["The measured volume is a single paper's, mostly at room temperature, and other papers' can differ from it by 1 or 2%.", "A calculated cell leaves out zero-point and thermal expansion, unless its method names them.", "The starting structure is a measured one from the Crystallography Open Database, with 48 atoms in the primitive cell.", "Each ground state has the lowest of a few collinear magnetic orders, which needn't be the real crystal's.", "The measured cell has been carried to the calculated one's setting, which needn't be its paper's.", "A method without structure_from relaxed the crystal itself. Its time sums all of its runs on this crystal, with any search of magnetic orders. A method with structure_from starts from that ground state, whose runs its time leaves out, and so does one with relaxed_again_from, which then relaxes the crystal by its own method. Runs on elements and free atoms, which many crystals share, are mostly left out too. Machines differ, so like runs' times can differ severalfold. K-points are counted before symmetry."], "notes_on_several_methods": [{"methods": ["LDA", "AM05", "PBEsol", "vdW-DF-cx"], "note": "The ground state's runs didn't search the filling of the open d or f shell, so a state of lower energy, perhaps with a gap, may have been missed."}], "caution": "Some of these results are doubtful; see the notes after them.", "measured": [{"quantity": "volume", "value": 25.06, "conditions": "at 175 K", "source": "McGuire et al., Chemistry of Materials, 2005; COD 4000520"}, {"quantity": "a", "value": 9.27, "conditions": "at 175 K", "source": "McGuire et al., Chemistry of Materials, 2005; COD 4000520"}, {"quantity": "b", "value": 6.675, "conditions": "at 175 K", "source": "McGuire et al., Chemistry of Materials, 2005; COD 4000520"}, {"quantity": "c", "value": 20.486, "conditions": "at 175 K", "source": "McGuire et al., Chemistry of Materials, 2005; COD 4000520"}, {"quantity": "β", "value": 108.41, "conditions": "at 175 K", "source": "McGuire et al., Chemistry of Materials, 2005; COD 4000520"}], "calculated": {"the local density approximation": [{"method": "LDA", "program": "our DFT code", "values": {"volume": 23.14, "a": 8.745, "b": 6.566, "c": 20.229, "β": 107.05}, "minus_measured": {"volume": -1.92, "a": -0.525, "b": -0.109, "c": -0.257, "β": -1.36}, "volume_above_measured_percent": -7.7, "magnetic_order": "ferromagnetic, undecided", "vCPU_hours": 44, "longest_run": "Our DFT code, LDA relaxation (96 atoms, 48 k-points, spin-polarised, 2 steps): 30 min on 16 vCPUs (AMD EPYC)"}], "GGAs": [{"method": "AM05", "program": "VASP 6.6.1", "caution": "Some of these results are doubtful; see the notes after them.", "values": {"volume": 26.76, "a": 9.865, "b": 6.694, "c": 20.781, "β": 110.59}, "minus_measured": {"volume": 1.7, "a": 0.595, "b": 0.019, "c": 0.295, "β": 2.18}, "volume_above_measured_percent": 6.8, "magnetic_order": "ferromagnetic, undecided"}, {"method": "BLYP", "program": "our DFT code", "caution": "Some of these results are doubtful; see the notes after them.", "values": {"volume": 32.29}, "minus_measured": {"volume": 7.23}, "volume_above_measured_percent": 28.9, "magnetic_order": "ferromagnetic, undecided", "vCPU_hours": 106, "longest_run": "Our DFT code, BLYP relaxation (48 atoms, 18 k-points, spin-polarised, 28 steps): 45 min on 32 vCPUs (AMD EPYC)"}, {"method": "PBE", "program": "VASP 6.6.1", "values": {"volume": 28.12, "a": 9.821, "b": 6.782, "c": 21.583, "β": 110.12}, "minus_measured": {"volume": 3.06, "a": 0.551, "b": 0.107, "c": 1.097, "β": 1.71}, "volume_above_measured_percent": 12.2, "magnetic_order": "ferromagnetic, undecided"}, {"method": "PBE", "program": "our DFT code", "values": {"volume": 28.11, "a": 9.842, "b": 6.794, "c": 21.501, "β": 110.18}, "minus_measured": {"volume": 3.05, "a": 0.572, "b": 0.119, "c": 1.015, "β": 1.77}, "volume_above_measured_percent": 12.2, "magnetic_order": "ferrimagnetic, undecided", "vCPU_hours": 79, "longest_run": "Our DFT code, PBE relaxation (96 atoms, 15 k-points, spin-polarised, 17 steps): 48 min on 16 vCPUs (Intel Xeon)", "notes_on_the_results": {"notes": ["Its ground state is ferrimagnetic by opposed spins, unequal in size or number, on sites that are all alike in the starting structure."]}}, {"method": "PBEsol", "program": "our DFT code", "values": {"volume": 24.71, "a": 9.224, "b": 6.662, "c": 20.361, "β": 108.53}, "minus_measured": {"volume": -0.35, "a": -0.046, "b": -0.013, "c": -0.125, "β": 0.12}, "volume_above_measured_percent": -1.4, "magnetic_order": "ferromagnetic, undecided", "vCPU_hours": 104, "longest_run": "Our DFT code, PBEsol relaxation (48 atoms, 96 k-points, spin-polarised, 2 steps): 74 min on 16 vCPUs (Intel Xeon)"}, {"method": "PBEsol", "program": "VASP 6.6.1", "values": {"volume": 25.09, "a": 9.408, "b": 6.662, "c": 20.315, "β": 108.92}, "minus_measured": {"volume": 0.03, "a": 0.138, "b": -0.013, "c": -0.171, "β": 0.51}, "volume_above_measured_percent": 0.1, "magnetic_order": "antiferromagnetic, undecided"}, {"method": "revPBE", "program": "our DFT code", "caution": "Some of these results are doubtful; see the notes after them.", "values": {"volume": 31.34, "a": 10.245, "b": 6.893, "c": 22.98, "β": 112.02}, "minus_measured": {"volume": 6.28, "a": 0.975, "b": 0.218, "c": 2.494, "β": 3.61}, "volume_above_measured_percent": 25.1, "magnetic_order": "ferromagnetic, undecided", "vCPU_hours": 76, "longest_run": "Our DFT code, revPBE relaxation (96 atoms, 15 k-points, spin-polarised, 11 steps): 60 min on 16 vCPUs (Intel Xeon)"}, {"method": "RPBE", "program": "our DFT code", "caution": "Some of these results are doubtful; see the notes after them.", "values": {"volume": 31.97}, "minus_measured": {"volume": 6.91}, "volume_above_measured_percent": 27.6, "magnetic_order": "ferromagnetic, undecided", "vCPU_hours": 105, "longest_run": "Our DFT code, RPBE relaxation (48 atoms, 32 k-points, spin-polarised, 5 steps): 58 min on 32 vCPUs (AMD EPYC)"}], "GGAs with dispersion forces": [{"method": "optB86b-vdW", "program": "VASP 6.6.1", "values": {"volume": 25.04, "a": 9.213, "b": 6.715, "c": 20.412, "β": 107.9}, "minus_measured": {"volume": -0.02, "a": -0.057, "b": 0.04, "c": -0.074, "β": -0.51}, "volume_above_measured_percent": -0.1, "magnetic_order": "ferromagnetic, undecided"}, {"method": "optB88-vdW", "program": "VASP 6.6.1", "values": {"volume": 25.58, "a": 9.239, "b": 6.767, "c": 20.637, "β": 107.89}, "minus_measured": {"volume": 0.52, "a": -0.031, "b": 0.092, "c": 0.151, "β": -0.52}, "volume_above_measured_percent": 2.1, "magnetic_order": "ferromagnetic, undecided"}, {"method": "PBE+D3", "program": "our DFT code", "caution": "Some of these results are doubtful; see the notes after them.", "values": {"volume": 25.16, "a": 9.342, "b": 6.707, "c": 20.319, "β": 108.45}, "minus_measured": {"volume": 0.1, "a": 0.072, "b": 0.032, "c": -0.167, "β": 0.04}, "volume_above_measured_percent": 0.4, "magnetic_order": "ferrimagnetic, undecided", "vCPU_hours": 39, "longest_run": "Our DFT code, PBE+D3 single point with band energies (48 atoms, 36 k-points, bands at 53 k-points, spin-polarised): 26 min on 16 vCPUs (Intel Xeon)", "notes_on_the_results": {"notes": ["D3's coefficients change steeply with this crystal's size, which may have given it a false cell, energy, modulus or magnetic order.", "Its ground state is ferrimagnetic by opposed spins, unequal in size or number, on sites that are all alike in the starting structure."]}}, {"method": "rev-vdW-DF2", "program": "VASP 6.6.1", "values": {"volume": 25.16, "a": 9.23, "b": 6.722, "c": 20.47, "β": 108}, "minus_measured": {"volume": 0.1, "a": -0.04, "b": 0.047, "c": -0.016, "β": -0.41}, "volume_above_measured_percent": 0.4, "magnetic_order": "ferromagnetic, undecided"}, {"method": "revPBE+D3", "program": "our DFT code", "caution": "Some of these results are doubtful; see the notes after them.", "values": {"volume": 25.64}, "minus_measured": {"volume": 0.58}, "volume_above_measured_percent": 2.3, "magnetic_order": "ferromagnetic, undecided", "vCPU_hours": 75, "longest_run": "Our DFT code, revPBE+D3 relaxation (48 atoms, 36 k-points, spin-polarised, 6 steps): 40 min on 32 vCPUs (Intel Xeon)", "notes_on_the_results": {"notes": ["D3's coefficients change steeply with this crystal's size, which may have given it a false cell, energy, modulus or magnetic order."]}}, {"method": "rVV10", "program": "VASP 6.6.1", "values": {"volume": 25.62, "a": 9.122, "b": 6.779, "c": 20.841, "β": 107.37}, "minus_measured": {"volume": 0.56, "a": -0.148, "b": 0.104, "c": 0.355, "β": -1.04}, "volume_above_measured_percent": 2.3, "magnetic_order": "ferromagnetic, undecided"}, {"method": "vdW-DF-cx", "program": "VASP 6.6.1", "values": {"volume": 24.51, "a": 9.093, "b": 6.675, "c": 20.34, "β": 107.64}, "minus_measured": {"volume": -0.55, "a": -0.177, "b": 0.0, "c": -0.146, "β": -0.77}, "volume_above_measured_percent": -2.2, "magnetic_order": "ferromagnetic, undecided"}, {"method": "vdW-DF2", "program": "VASP 6.6.1", "values": {"volume": 28.88, "a": 9.749, "b": 6.987, "c": 21.521, "β": 109}, "minus_measured": {"volume": 3.82, "a": 0.479, "b": 0.312, "c": 1.035, "β": 0.59}, "volume_above_measured_percent": 15.2, "magnetic_order": "antiferromagnetic"}, {"method": "vdW-DF3-opt2", "program": "VASP 6.6.1", "values": {"volume": 24.8, "a": 9.11, "b": 6.702, "c": 20.464, "β": 107.68}, "minus_measured": {"volume": -0.26, "a": -0.16, "b": 0.027, "c": -0.022, "β": -0.73}, "volume_above_measured_percent": -1.0, "magnetic_order": "antiferromagnetic"}], "meta-GGAs": [{"method": "MS2", "program": "VASP 6.6.1", "values": {"volume": 26.23, "a": 9.468, "b": 6.77, "c": 20.741, "β": 108.74}, "minus_measured": {"volume": 1.17, "a": 0.198, "b": 0.095, "c": 0.255, "β": 0.33}, "volume_above_measured_percent": 4.7, "magnetic_order": "antiferromagnetic, undecided"}, {"method": "OFR2", "program": "VASP 6.6.1", "values": {"volume": 25.51, "a": 9.505, "b": 6.71, "c": 20.272, "β": 108.7}, "minus_measured": {"volume": 0.45, "a": 0.235, "b": 0.035, "c": -0.214, "β": 0.29}, "volume_above_measured_percent": 1.8, "magnetic_order": "antiferromagnetic"}, {"method": "r²SCAN", "program": "our DFT code", "values": {"volume": 26.38, "a": 9.557, "b": 6.769, "c": 20.687, "β": 108.88}, "minus_measured": {"volume": 1.32, "a": 0.287, "b": 0.094, "c": 0.201, "β": 0.47}, "volume_above_measured_percent": 5.3, "magnetic_order": "ferromagnetic, undecided", "vCPU_hours": 110, "longest_run": "Our DFT code, r²SCAN relaxation (48 atoms, 18 k-points, spin-polarised, 14 steps): 37 min on 32 vCPUs (AMD EPYC)"}, {"method": "r²SCAN", "program": "VASP 6.6.1", "values": {"volume": 26.35, "a": 9.534, "b": 6.766, "c": 20.709, "β": 108.8}, "minus_measured": {"volume": 1.29, "a": 0.264, "b": 0.091, "c": 0.223, "β": 0.39}, "volume_above_measured_percent": 5.1, "magnetic_order": "ferromagnetic, undecided"}, {"method": "r²SCAN+D3", "program": "our DFT code", "caution": "Some of these results are doubtful; see the notes after them.", "values": {"volume": 25.34, "a": 9.304, "b": 6.726, "c": 20.468, "β": 108.26}, "minus_measured": {"volume": 0.28, "a": 0.034, "b": 0.051, "c": -0.018, "β": -0.15}, "volume_above_measured_percent": 1.1, "magnetic_order": "ferromagnetic, undecided", "vCPU_hours": 185, "longest_run": "Our DFT code, r²SCAN+D3 relaxation (48 atoms, 18 k-points, spin-polarised, 16 steps): 72 min on 32 vCPUs (Intel Xeon)", "notes_on_the_results": {"notes": ["D3's coefficients change steeply with this crystal's size, which may have given it a false cell, energy, modulus or magnetic order."]}}, {"method": "r²SCAN+D4", "program": "our DFT code", "values": {"volume": 25.66, "a": 9.382, "b": 6.748, "c": 20.515, "β": 108.47}, "minus_measured": {"volume": 0.6, "a": 0.112, "b": 0.073, "c": 0.029, "β": 0.06}, "volume_above_measured_percent": 2.4, "magnetic_order": "ferromagnetic, undecided", "vCPU_hours": 175, "longest_run": "Our DFT code, r²SCAN+D4 relaxation (48 atoms, 36 k-points, spin-polarised, 2 steps): 81 min on 32 vCPUs (AMD EPYC)"}, {"method": "r²SCAN+rVV10", "program": "our DFT code", "values": {"volume": 25.1, "a": 9.219, "b": 6.714, "c": 20.46, "β": 107.95}, "minus_measured": {"volume": 0.04, "a": -0.051, "b": 0.039, "c": -0.026, "β": -0.46}, "volume_above_measured_percent": 0.2, "magnetic_order": "ferromagnetic, undecided", "vCPU_hours": 205, "longest_run": "Our DFT code, r²SCAN+rVV10 relaxation (48 atoms, 18 k-points, spin-polarised, 16 steps): 52 min on 32 vCPUs (AMD EPYC)"}, {"method": "SCAN", "program": "VASP 6.6.1", "values": {"volume": 25.96, "a": 9.451, "b": 6.735, "c": 20.667, "β": 108.74}, "minus_measured": {"volume": 0.9, "a": 0.181, "b": 0.06, "c": 0.181, "β": 0.33}, "volume_above_measured_percent": 3.6, "magnetic_order": "ferromagnetic, undecided"}], "hybrid functionals": [{"method": "HSE06", "program": "Our DFT code and perhaps", "values": {"volume": 27.41, "a": 9.763, "b": 6.78, "c": 21.159, "β": 110.06}, "minus_measured": {"volume": 2.35, "a": 0.493, "b": 0.105, "c": 0.673, "β": 1.65}, "volume_above_measured_percent": 9.4, "magnetic_order": "ferromagnetic", "vCPU_hours": 920, "longest_run": "Our DFT code, HSE06 relaxation, unfinished (48 atoms, 6 k-points, spin-polarised): 10 h on 32 vCPUs (AMD EPYC)"}, {"method": "HSEsol", "program": "Our DFT code and perhaps", "values": {"volume": 25.35, "a": 9.468, "b": 6.668, "c": 20.38, "β": 109}, "minus_measured": {"volume": 0.29, "a": 0.198, "b": -0.007, "c": -0.106, "β": 0.59}, "volume_above_measured_percent": 1.2, "magnetic_order": "ferromagnetic", "vCPU_hours": 980, "longest_run": "Our DFT code, HSEsol relaxation, unfinished (48 atoms, 6 k-points, spin-polarised): 10 h on 32 vCPUs (AMD EPYC)"}, {"method": "PBE0", "program": "Our DFT code and perhaps", "values": {"volume": 27.25, "a": 9.736, "b": 6.78, "c": 21.078, "β": 109.94}, "minus_measured": {"volume": 2.19, "a": 0.466, "b": 0.105, "c": 0.592, "β": 1.53}, "volume_above_measured_percent": 8.7, "magnetic_order": "ferromagnetic", "vCPU_hours": 963, "longest_run": "Our DFT code, PBE0 relaxation, unfinished (48 atoms, 6 k-points, spin-polarised): 10 h on 32 vCPUs (AMD EPYC)"}, {"method": "r²SCAN0", "program": "Our DFT code and perhaps", "values": {"volume": 26.37, "a": 9.575, "b": 6.758, "c": 20.692, "β": 109.07}, "minus_measured": {"volume": 1.31, "a": 0.305, "b": 0.083, "c": 0.206, "β": 0.66}, "volume_above_measured_percent": 5.2, "magnetic_order": "ferromagnetic", "vCPU_hours": 798, "longest_run": "Our DFT code, r²SCAN0 relaxation, unfinished (48 atoms, 6 k-points, spin-polarised): 10 h on 32 vCPUs (Intel Xeon)"}, {"method": "r²SCANh", "program": "our DFT code", "values": {"volume": 26.38, "a": 9.564, "b": 6.766, "c": 20.692, "β": 108.96}, "minus_measured": {"volume": 1.32, "a": 0.294, "b": 0.091, "c": 0.206, "β": 0.55}, "volume_above_measured_percent": 5.3, "magnetic_order": "ferromagnetic", "vCPU_hours": 341, "longest_run": "Our DFT code, r²SCANh relaxation (48 atoms, 6 k-points, spin-polarised, 5 steps): 1.7 h on 32 vCPUs (AMD EPYC)"}]}, "without_a_value": [{"methods": ["HSE06+D3 in our DFT code", "B3LYP in our DFT code", "BEEF-vdW in VASP", "LAK in VASP", "revTPSS in VASP"], "why": "It gave no result. It was stopped before it finished."}, {"methods": ["r²SCAN in ABINIT"], "why": "Our set-up doesn't run it."}, {"methods": ["r²SCAN-L in VASP"], "why": "It gave no result. The electrons did not reach self-consistency."}], "notes_on_the_results": {"notes_on_several_methods": [{"methods": ["AM05", "BLYP", "revPBE", "RPBE", "revPBE+D3"], "note": "Its relaxation moved far from the starting structure, so its bonding may differ from the real crystal's."}]}}